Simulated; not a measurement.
{"formula": "Ag8SnSe6", "space_group": "Pmn2_1", "property": "formation and cohesive energy", "units": {"formation energy": "eV per atom", "cohesive energy": "eV per atom"}, "notes": ["A measured enthalpy of formation is usually for about 298 K, and from the elements in their standard states. It includes zero-point motion and the heat that the compound and its elements take up from 0 K, which a calculated formation energy leaves out.", "The starting structure is a measured one from the Crystallography Open Database, with 30 atoms in the primitive cell.", "A method without structure_from relaxed the crystal itself. Its time sums all of its runs on this crystal, with any search of magnetic orders. A method with structure_from starts from that ground state, whose runs its time leaves out, and so does one with relaxed_again_from, which then relaxes the crystal by its own method. Runs on elements and free atoms, which many crystals share, are mostly left out too. Machines differ, so like runs' times can differ severalfold. K-points are counted before symmetry."], "caution": "Some of these results are doubtful; see the notes after them.", "measured": [{"quantity": "enthalpy of formation", "value": -0.221, "conditions": "from the EMF of concentration cells, taken here to be of the form with space group Pmn2_1", "source": "quoted by Alverdiyev et al., Azerbaijan Chemical Journal, 2023", "remark": "A value from equilibria is for the temperatures at which they were measured, unless it has been carried over to 298 K."}, {"quantity": "cohesive energy", "value": 2.99, "conditions": "as an enthalpy, which we made from the first enthalpy of formation above and the elements' measured enthalpies of atomisation at 298 K", "source": "for the elements, Cox et al., CODATA Key Values for Thermodynamics, 1989; Grønvold et al., The Actinide Chalcogenides, 1984, as quoted by Chandrasekharaiah and Margrave, J. Phys. Chem. Ref. Data 23, 499, 1994", "remark": "Vibrations, and the free atoms' spin–orbit coupling, usually put such a value below the cohesive energy that is calculated without them, most of all with light or with heavy elements."}], "calculated": {"the local density approximation": [{"method": "LDA", "program": "our DFT code", "notes": ["Its PAW files were made for PBE, and in tests two programs' LDA formation energies typically differed by 0.01 eV per atom, and by 0.02 in oxides."], "caution": "Some of these results are doubtful; see the notes after them.", "values": {"formation energy": -0.078}, "minus_measured": {"formation energy": 0.143}, "vCPU_hours": 2.0, "longest_run": "Our DFT code, LDA single point with band energies (30 atoms, 72 k-points, bands at 102 k-points): 98 s on 16 vCPUs (Intel Xeon)"}], "GGAs": [{"method": "AM05", "program": "VASP 6.6.1", "caution": "Some of these results are doubtful; see the notes after them.", "values": {"formation energy": -0.113}, "minus_measured": {"formation energy": 0.108}}, {"method": "BLYP", "program": "our DFT code", "caution": "Some of these results are doubtful; see the notes after them.", "values": {"formation energy": -0.18}, "minus_measured": {"formation energy": 0.041}, "vCPU_hours": 2.5, "longest_run": "Our DFT code, BLYP relaxation (30 atoms, 72 k-points, 9 steps): 2.5 min on 16 vCPUs (Intel Xeon)"}, {"method": "PBE", "program": "VASP 6.6.1", "caution": "Some of these results are doubtful; see the notes after them.", "values": {"formation energy": -0.148}, "minus_measured": {"formation energy": 0.073}}, {"method": "PBE", "program": "our DFT code", "caution": "Some of these results are doubtful; see the notes after them.", "values": {"formation energy": -0.151}, "minus_measured": {"formation energy": 0.07}, "vCPU_hours": 2.0, "longest_run": "Our DFT code, PBE single point (30 atoms, 18 k-points, spin-polarised): 85 s on 4 vCPUs (AMD EPYC)"}, {"method": "PBEsol", "program": "our DFT code", "values": {"formation energy": -0.108}, "minus_measured": {"formation energy": 0.113}, "vCPU_hours": 2.3, "longest_run": "Our DFT code, PBEsol single point with band energies (30 atoms, 72 k-points, bands at 22 k-points): 98 s on 16 vCPUs (Intel Xeon)"}, {"method": "PBEsol", "program": "VASP 6.6.1", "values": {"formation energy": -0.107}, "minus_measured": {"formation energy": 0.114}}, {"method": "revPBE", "program": "our DFT code", "caution": "Some of these results are doubtful; see the notes after them.", "values": {"formation energy": -0.143}, "minus_measured": {"formation energy": 0.078}, "vCPU_hours": 2.5, "longest_run": "Our DFT code, revPBE single point with band energies (30 atoms, 72 k-points, bands at 90 k-points): 1.9 min on 16 vCPUs (Intel Xeon)"}, {"method": "RPBE", "program": "our DFT code", "caution": "Some of these results are doubtful; see the notes after them.", "values": {"formation energy": -0.145}, "minus_measured": {"formation energy": 0.076}, "vCPU_hours": 2.2, "longest_run": "Our DFT code, RPBE single point with band energies (30 atoms, 36 k-points, bands at 66 k-points): 2.0 min on 16 vCPUs (Intel Xeon)"}], "GGAs with dispersion forces": [{"method": "BEEF-vdW", "program": "VASP 6.6.1", "values": {"formation energy": -0.16}, "minus_measured": {"formation energy": 0.061}}, {"method": "optB86b-vdW", "program": "VASP 6.6.1", "caution": "Some of these results are doubtful; see the notes after them.", "values": {"formation energy": -0.104}, "minus_measured": {"formation energy": 0.117}}, {"method": "optB88-vdW", "program": "VASP 6.6.1", "caution": "Some of these results are doubtful; see the notes after them.", "values": {"formation energy": -0.125}, "minus_measured": {"formation energy": 0.096}}, {"method": "PBE+D3", "program": "our DFT code", "caution": "Some of these results are doubtful; see the notes after them.", "values": {"formation energy": -0.099}, "minus_measured": {"formation energy": 0.122}, "vCPU_hours": 1.8, "longest_run": "Our DFT code, PBE+D3 single point with band energies (30 atoms, 72 k-points, bands at 92 k-points): 78 s on 16 vCPUs (AMD EPYC)"}, {"method": "rev-vdW-DF2", "program": "VASP 6.6.1", "caution": "Some of these results are doubtful; see the notes after them.", "values": {"formation energy": -0.111}, "minus_measured": {"formation energy": 0.11}}, {"method": "revPBE+D3", "program": "our DFT code", "caution": "Some of these results are doubtful; see the notes after them.", "values": {"formation energy": -0.071}, "minus_measured": {"formation energy": 0.15}, "vCPU_hours": 2.2, "longest_run": "Our DFT code, revPBE+D3 relaxation (30 atoms, 72 k-points, 6 steps): 2.1 min on 16 vCPUs (Intel Xeon)"}, {"method": "rVV10", "program": "VASP 6.6.1", "values": {"formation energy": -0.108}, "minus_measured": {"formation energy": 0.113}}, {"method": "vdW-DF-cx", "program": "VASP 6.6.1", "caution": "Some of these results are doubtful; see the notes after them.", "values": {"formation energy": -0.09}, "minus_measured": {"formation energy": 0.131}}, {"method": "vdW-DF2", "program": "VASP 6.6.1", "caution": "Some of these results are doubtful; see the notes after them.", "values": {"formation energy": -0.175}, "minus_measured": {"formation energy": 0.046}}, {"method": "vdW-DF3-opt2", "program": "VASP 6.6.1", "caution": "Some of these results are doubtful; see the notes after them.", "values": {"formation energy": -0.106}, "minus_measured": {"formation energy": 0.115}}], "meta-GGAs": [{"method": "LAK", "program": "VASP 6.6.1", "caution": "Some of these results are doubtful; see the notes after them.", "values": {"formation energy": -0.273}, "minus_measured": {"formation energy": -0.052}}, {"method": "MS2", "program": "VASP 6.6.1", "caution": "Some of these results are doubtful; see the notes after them.", "values": {"formation energy": -0.089}, "minus_measured": {"formation energy": 0.132}}, {"method": "OFR2", "program": "VASP 6.6.1", "notes": ["In our tests this functional took one or more elements, which it isn't run on, to energies that seem too low by over 0.1 eV per atom. A compound could do the same."], "values": {"formation energy": -0.158}, "minus_measured": {"formation energy": 0.063}}, {"method": "r²SCAN", "program": "our DFT code", "caution": "Some of these results are doubtful; see the notes after them.", "values": {"formation energy": -0.212, "cohesive energy": 2.97}, "minus_measured": {"formation energy": 0.009, "cohesive energy": -0.02}, "vCPU_hours": 3.4, "longest_run": "Our DFT code, r²SCAN single point with band energies (30 atoms, 36 k-points, bands at 72 k-points): 5.2 min on 16 vCPUs (Intel Xeon)"}, {"method": "r²SCAN", "program": "VASP 6.6.1", "caution": "Some of these results are doubtful; see the notes after them.", "values": {"formation energy": -0.21, "cohesive energy": 2.97}, "minus_measured": {"formation energy": 0.011, "cohesive energy": -0.02}}, {"method": "r²SCAN", "program": "ABINIT 10.8.3", "caution": "Some of these results are doubtful; see the notes after them.", "values": {"formation energy": -0.205}, "minus_measured": {"formation energy": 0.016}}, {"method": "r²SCAN+D3", "program": "our DFT code", "caution": "Some of these results are doubtful; see the notes after them.", "values": {"formation energy": -0.193}, "minus_measured": {"formation energy": 0.028}, "vCPU_hours": 2.0, "longest_run": "Our DFT code, r²SCAN+D3 single point with band energies (30 atoms, 36 k-points, bands at 73 k-points): 76 s on 16 vCPUs (AMD EPYC)"}, {"method": "r²SCAN+D4", "program": "our DFT code", "caution": "Some of these results are doubtful; see the notes after them.", "values": {"formation energy": -0.202}, "minus_measured": {"formation energy": 0.019}, "vCPU_hours": 1.9, "longest_run": "Our DFT code, r²SCAN+D4 single point with band energies (30 atoms, 36 k-points, bands at 73 k-points): 70 s on 16 vCPUs (Intel Xeon)"}, {"method": "r²SCAN+rVV10", "program": "our DFT code", "caution": "Some of these results are doubtful; see the notes after them.", "values": {"formation energy": -0.191, "cohesive energy": 3.19}, "minus_measured": {"formation energy": 0.03, "cohesive energy": 0.2}, "vCPU_hours": 2.1, "longest_run": "Our DFT code, r²SCAN+rVV10 relaxation (30 atoms, 36 k-points, 6 steps): 91 s on 16 vCPUs (AMD EPYC)"}, {"method": "SCAN", "program": "VASP 6.6.1", "caution": "Some of these results are doubtful; see the notes after them.", "values": {"formation energy": -0.161}, "minus_measured": {"formation energy": 0.06}}, {"method": "r²SCAN+rVV10, corrected for spin–orbit coupling", "program": "our DFT code", "structure_from": "r²SCAN+rVV10", "spin_orbit_shift_from": {"formation energy": "r²SCAN+rVV10+SOC in our DFT code"}, "caution": "Some of these results are doubtful; see the notes after them.", "values": {"formation energy": -0.188}, "minus_measured": {"formation energy": 0.033}, "vCPU_hours": 0.41, "longest_run": "Our DFT code, r²SCAN+rVV10+SOC single point with band energies (30 atoms, 24 k-points, bands at 15 k-points): 93 s on 16 vCPUs (AMD EPYC)"}, {"method": "r²SCAN, corrected for spin–orbit coupling", "program": "our DFT code", "structure_from": "r²SCAN", "spin_orbit_shift_from": {"formation energy": "r²SCAN+SOC in our DFT code"}, "caution": "Some of these results are doubtful; see the notes after them.", "values": {"formation energy": -0.208}, "minus_measured": {"formation energy": 0.013}, "vCPU_hours": 0.42, "longest_run": "Our DFT code, r²SCAN+SOC single point with band energies (30 atoms, 24 k-points, bands at 13 k-points): 95 s on 16 vCPUs (AMD EPYC)"}], "hybrid functionals": [{"method": "B3LYP", "program": "our DFT code", "caution": "Some of these results are doubtful; see the notes after them.", "values": {"formation energy": -0.264}, "minus_measured": {"formation energy": -0.043}, "vCPU_hours": 16, "longest_run": "Our DFT code, B3LYP single point (30 atoms, 8 k-points, spin-polarised): 9.1 min on 32 vCPUs (Intel Xeon)"}, {"method": "HSE06", "program": "our DFT code", "caution": "Some of these results are doubtful; see the notes after them.", "values": {"formation energy": -0.253}, "minus_measured": {"formation energy": -0.032}, "vCPU_hours": 12, "longest_run": "Our DFT code, HSE06 single point (30 atoms, 8 k-points, spin-polarised): 4.7 min on 32 vCPUs (AMD EPYC)"}, {"method": "HSE06", "program": "VASP 6.6.1", "caution": "Some of these results are doubtful; see the notes after them.", "values": {"formation energy": -0.253}, "minus_measured": {"formation energy": -0.032}}, {"method": "HSE06+D3", "program": "our DFT code", "caution": "Some of these results are doubtful; see the notes after them.", "values": {"formation energy": -0.201}, "minus_measured": {"formation energy": 0.02}, "vCPU_hours": 11, "longest_run": "Our DFT code, HSE06+D3 single point (30 atoms, 8 k-points, spin-polarised): 4.2 min on 32 vCPUs (AMD EPYC)"}, {"method": "HSEsol", "program": "our DFT code", "caution": "Some of these results are doubtful; see the notes after them.", "values": {"formation energy": -0.228}, "minus_measured": {"formation energy": -0.007}, "vCPU_hours": 42, "longest_run": "Our DFT code, HSEsol relaxation (30 atoms, 8 k-points, 8 steps): 33 min on 32 vCPUs (AMD EPYC)"}, {"method": "PBE0", "program": "our DFT code", "caution": "Some of these results are doubtful; see the notes after them.", "values": {"formation energy": -0.264}, "minus_measured": {"formation energy": -0.043}, "vCPU_hours": 13, "longest_run": "Our DFT code, PBE0 single point (30 atoms, 8 k-points, spin-polarised): 8.8 min on 32 vCPUs (Intel Xeon)"}, {"method": "r²SCAN0", "program": "our DFT code", "caution": "Some of these results are doubtful; see the notes after them.", "values": {"formation energy": -0.315}, "minus_measured": {"formation energy": -0.094}, "vCPU_hours": 10, "longest_run": "Our DFT code, r²SCAN0 single point (30 atoms, 8 k-points, spin-polarised): 5.2 min on 32 vCPUs (AMD EPYC)"}, {"method": "r²SCANh", "program": "our DFT code", "caution": "Some of these results are doubtful; see the notes after them.", "values": {"formation energy": -0.254}, "minus_measured": {"formation energy": -0.033}, "vCPU_hours": 14, "longest_run": "Our DFT code, r²SCANh single point (30 atoms, 24 k-points): 6.8 min on 32 vCPUs (AMD EPYC)"}, {"method": "HSE06, corrected for spin–orbit coupling", "program": "our DFT code", "structure_from": "HSE06", "spin_orbit_shift_from": {"formation energy": "r²SCAN+SOC in our DFT code"}, "caution": "Some of these results are doubtful; see the notes after them.", "values": {"formation energy": -0.249}, "minus_measured": {"formation energy": -0.028}, "vCPU_hours": 15, "longest_run": "Our DFT code, HSE06+SOC single point with band energies (30 atoms, 18 k-points, bands at 7 k-points): 90 min on 8 vCPUs (AMD EPYC)"}]}, "without_a_value": [{"methods": ["revTPSS in VASP"], "why": "Our set-up doesn't run it."}, {"methods": ["r²SCAN-L in VASP"], "why": "Our set-up doesn't run it."}], "notes_on_the_results": {"notes_on_several_methods": [{"methods": ["LDA", "AM05", "BLYP", "PBE", "PBEsol in VASP 6.6.1", "revPBE", "RPBE", "optB86b-vdW", "optB88-vdW", "PBE+D3", "rev-vdW-DF2", "revPBE+D3", "vdW-DF-cx", "vdW-DF2", "vdW-DF3-opt2", "LAK", "MS2", "r²SCAN", "r²SCAN+D3", "r²SCAN+D4", "r²SCAN+rVV10", "SCAN", "r²SCAN+rVV10, corrected for spin–orbit coupling", "r²SCAN, corrected for spin–orbit coupling", "B3LYP", "HSE06", "HSE06+D3", "HSEsol", "PBE0", "r²SCAN0", "r²SCANh", "HSE06, corrected for spin–orbit coupling"], "note": "Its relaxation moved far from the starting structure, so its bonding may differ from the real crystal's."}]}}